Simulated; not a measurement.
{"formula": "SrGe2", "space_group": "P-3m1", "property": "cell", "units": {"volume": "Å³ per atom", "a": "Å", "c": "Å"}, "notes": ["The measured volume is a single paper's, mostly at room temperature, and other papers' can differ from it by 1 or 2%.", "A calculated cell leaves out zero-point and thermal expansion, unless its method names them.", "The starting structure is a measured one from the Crystallography Open Database, with 3 atoms in the primitive cell.", "A method without structure_from relaxed the crystal itself. Its time sums all of its runs on this crystal, with any search of magnetic orders. A method with structure_from starts from that ground state, whose runs its time leaves out, and so does one with relaxed_again_from, which then relaxes the crystal by its own method. Runs on elements and free atoms, which many crystals share, are mostly left out too. Machines differ, so like runs' times can differ severalfold. K-points are counted before symmetry."], "measured": [{"quantity": "volume", "value": 25.11, "conditions": "at an unlisted temperature", "source": "Zeitschrift für Naturforschung B 34, 524, 1979; COD 7221212"}, {"quantity": "a", "value": 4.104, "conditions": "at an unlisted temperature", "source": "Zeitschrift für Naturforschung B 34, 524, 1979; COD 7221212"}, {"quantity": "c", "value": 5.165, "conditions": "at an unlisted temperature", "source": "Zeitschrift für Naturforschung B 34, 524, 1979; COD 7221212"}], "calculated": {"the local density approximation": [{"method": "LDA", "program": "our DFT code", "values": {"volume": 23.81, "a": 4.068, "c": 4.984}, "minus_measured": {"volume": -1.3, "a": -0.036, "c": -0.181}, "volume_above_measured_percent": -5.2, "vCPU_hours": 0.091, "longest_run": "Our DFT code, LDA relaxation (3 atoms, 3,584 k-points, 5 steps): 8 s on 16 vCPUs (AMD EPYC)"}], "GGAs": [{"method": "AM05", "program": "VASP 6.6.1", "values": {"volume": 24.82, "a": 4.112, "c": 5.085}, "minus_measured": {"volume": -0.29, "a": 0.008, "c": -0.08}, "volume_above_measured_percent": -1.2}, {"method": "BLYP", "program": "our DFT code", "values": {"volume": 27.59, "a": 4.25, "c": 5.29}, "minus_measured": {"volume": 2.48, "a": 0.146, "c": 0.125}, "volume_above_measured_percent": 9.9, "vCPU_hours": 0.094, "longest_run": "Our DFT code, BLYP single point with band energies (3 atoms, 486 k-points, bands at 888 k-points): 17 s on 4 vCPUs (AMD EPYC)"}, {"method": "PBE", "program": "VASP 6.6.1", "values": {"volume": 26.03, "a": 4.171, "c": 5.182}, "minus_measured": {"volume": 0.92, "a": 0.067, "c": 0.017}, "volume_above_measured_percent": 3.6}, {"method": "PBE", "program": "our DFT code", "values": {"volume": 26.0, "a": 4.172, "c": 5.176}, "minus_measured": {"volume": 0.89, "a": 0.068, "c": 0.011}, "volume_above_measured_percent": 3.5, "vCPU_hours": 0.082, "longest_run": "Our DFT code, PBE single point with band energies (3 atoms, 800 k-points, bands at 886 k-points): 13 s on 4 vCPUs (Intel Xeon)"}, {"method": "PBEsol", "program": "our DFT code", "values": {"volume": 24.69, "a": 4.111, "c": 5.061}, "minus_measured": {"volume": -0.42, "a": 0.007, "c": -0.104}, "volume_above_measured_percent": -1.7, "vCPU_hours": 0.083, "longest_run": "Our DFT code, PBEsol single point with band energies (3 atoms, 800 k-points, bands at 1,210 k-points): 16 s on 4 vCPUs (Intel Xeon)"}, {"method": "PBEsol", "program": "VASP 6.6.1", "values": {"volume": 24.74, "a": 4.111, "c": 5.069}, "minus_measured": {"volume": -0.37, "a": 0.007, "c": -0.096}, "volume_above_measured_percent": -1.5}, {"method": "revPBE", "program": "our DFT code", "values": {"volume": 26.72, "a": 4.201, "c": 5.244}, "minus_measured": {"volume": 1.61, "a": 0.097, "c": 0.079}, "volume_above_measured_percent": 6.4, "vCPU_hours": 0.09, "longest_run": "Our DFT code, revPBE single point with band energies (3 atoms, 800 k-points, bands at 886 k-points): 14 s on 4 vCPUs (Intel Xeon)"}, {"method": "RPBE", "program": "our DFT code", "values": {"volume": 26.98, "a": 4.213, "c": 5.267}, "minus_measured": {"volume": 1.87, "a": 0.109, "c": 0.102}, "volume_above_measured_percent": 7.4, "vCPU_hours": 0.081, "longest_run": "Our DFT code, RPBE single point with band energies (3 atoms, 800 k-points, bands at 330 k-points): 10 s on 4 vCPUs (AMD EPYC)"}], "GGAs with dispersion forces": [{"method": "BEEF-vdW", "program": "VASP 6.6.1", "values": {"volume": 26.53, "a": 4.197, "c": 5.219}, "minus_measured": {"volume": 1.42, "a": 0.093, "c": 0.054}, "volume_above_measured_percent": 5.7}, {"method": "optB86b-vdW", "program": "VASP 6.6.1", "values": {"volume": 25.21, "a": 4.136, "c": 5.104}, "minus_measured": {"volume": 0.1, "a": 0.032, "c": -0.061}, "volume_above_measured_percent": 0.4}, {"method": "optB88-vdW", "program": "VASP 6.6.1", "values": {"volume": 25.66, "a": 4.162, "c": 5.133}, "minus_measured": {"volume": 0.55, "a": 0.058, "c": -0.032}, "volume_above_measured_percent": 2.2}, {"method": "PBE+D3", "program": "our DFT code", "values": {"volume": 24.92, "a": 4.124, "c": 5.076}, "minus_measured": {"volume": -0.19, "a": 0.02, "c": -0.089}, "volume_above_measured_percent": -0.8, "vCPU_hours": 0.08, "longest_run": "Our DFT code, PBE+D3 single point with band energies (3 atoms, 800 k-points, bands at 1,083 k-points): 15 s on 4 vCPUs (Intel Xeon)"}, {"method": "rev-vdW-DF2", "program": "VASP 6.6.1", "values": {"volume": 25.36, "a": 4.144, "c": 5.115}, "minus_measured": {"volume": 0.25, "a": 0.04, "c": -0.05}, "volume_above_measured_percent": 1.0}, {"method": "revPBE+D3", "program": "our DFT code", "values": {"volume": 24.69, "a": 4.11, "c": 5.064}, "minus_measured": {"volume": -0.42, "a": 0.006, "c": -0.101}, "volume_above_measured_percent": -1.7, "vCPU_hours": 0.083, "longest_run": "Our DFT code, revPBE+D3 single point with band energies (3 atoms, 800 k-points, bands at 330 k-points): 10 s on 4 vCPUs (AMD EPYC)"}, {"method": "rVV10", "program": "VASP 6.6.1", "values": {"volume": 26.45, "a": 4.206, "c": 5.18}, "minus_measured": {"volume": 1.34, "a": 0.102, "c": 0.015}, "volume_above_measured_percent": 5.3}, {"method": "vdW-DF-cx", "program": "VASP 6.6.1", "values": {"volume": 24.84, "a": 4.118, "c": 5.076}, "minus_measured": {"volume": -0.27, "a": 0.014, "c": -0.089}, "volume_above_measured_percent": -1.1}, {"method": "vdW-DF2", "program": "VASP 6.6.1", "values": {"volume": 28.32, "a": 4.307, "c": 5.288}, "minus_measured": {"volume": 3.21, "a": 0.203, "c": 0.123}, "volume_above_measured_percent": 12.8}, {"method": "vdW-DF3-opt2", "program": "VASP 6.6.1", "values": {"volume": 25.19, "a": 4.138, "c": 5.096}, "minus_measured": {"volume": 0.08, "a": 0.034, "c": -0.069}, "volume_above_measured_percent": 0.3}], "meta-GGAs": [{"method": "LAK", "program": "VASP 6.6.1", "values": {"volume": 26.5, "a": 4.164, "c": 5.293}, "minus_measured": {"volume": 1.39, "a": 0.06, "c": 0.128}, "volume_above_measured_percent": 5.5}, {"method": "MS2", "program": "VASP 6.6.1", "values": {"volume": 25.07, "a": 4.096, "c": 5.175}, "minus_measured": {"volume": -0.04, "a": -0.008, "c": 0.01}, "volume_above_measured_percent": -0.2}, {"method": "OFR2", "program": "VASP 6.6.1", "values": {"volume": 24.71, "a": 4.088, "c": 5.121}, "minus_measured": {"volume": -0.4, "a": -0.016, "c": -0.044}, "volume_above_measured_percent": -1.6}, {"method": "revTPSS", "program": "VASP 6.6.1", "values": {"volume": 25.03, "a": 4.128, "c": 5.09}, "minus_measured": {"volume": -0.08, "a": 0.024, "c": -0.075}, "volume_above_measured_percent": -0.3}, {"method": "r²SCAN", "program": "our DFT code", "values": {"volume": 25.37, "a": 4.124, "c": 5.166}, "minus_measured": {"volume": 0.26, "a": 0.02, "c": 0.001}, "volume_above_measured_percent": 1.0, "vCPU_hours": 0.16, "longest_run": "Our DFT code, r²SCAN relaxation (3 atoms, 3,328 k-points, 6 steps): 14 s on 16 vCPUs (AMD EPYC)"}, {"method": "r²SCAN", "program": "VASP 6.6.1", "values": {"volume": 25.36, "a": 4.122, "c": 5.169}, "minus_measured": {"volume": 0.25, "a": 0.018, "c": 0.004}, "volume_above_measured_percent": 1.0}, {"method": "r²SCAN", "program": "ABINIT 10.8.3", "values": {"volume": 25.4, "a": 4.127, "c": 5.167}, "minus_measured": {"volume": 0.29, "a": 0.023, "c": 0.002}, "volume_above_measured_percent": 1.1}, {"method": "r²SCAN+D3", "program": "our DFT code", "values": {"volume": 24.89, "a": 4.103, "c": 5.122}, "minus_measured": {"volume": -0.22, "a": -0.001, "c": -0.043}, "volume_above_measured_percent": -0.9, "vCPU_hours": 0.11, "longest_run": "Our DFT code, r²SCAN+D3 single point with band energies (3 atoms, 800 k-points, bands at 359 k-points): 12 s on 4 vCPUs (Intel Xeon)"}, {"method": "r²SCAN+D4", "program": "our DFT code", "values": {"volume": 25.11, "a": 4.113, "c": 5.141}, "minus_measured": {"volume": 0.0, "a": 0.009, "c": -0.024}, "volume_above_measured_percent": 0.0, "vCPU_hours": 0.15, "longest_run": "Our DFT code, r²SCAN+D4 single point with band energies (3 atoms, 800 k-points, bands at 330 k-points): 13 s on 4 vCPUs (AMD EPYC)"}, {"method": "r²SCAN+rVV10", "program": "our DFT code", "values": {"volume": 25.0, "a": 4.11, "c": 5.128}, "minus_measured": {"volume": -0.11, "a": 0.006, "c": -0.037}, "volume_above_measured_percent": -0.4, "vCPU_hours": 0.14, "longest_run": "Our DFT code, r²SCAN+rVV10 relaxation (3 atoms, 486 k-points, 5 steps): 10 s on 4 vCPUs (Intel Xeon)"}, {"method": "r²SCAN-L", "program": "VASP 6.6.1", "values": {"volume": 25.36, "a": 4.122, "c": 5.17}, "minus_measured": {"volume": 0.25, "a": 0.018, "c": 0.005}, "volume_above_measured_percent": 1.0}, {"method": "SCAN", "program": "VASP 6.6.1", "values": {"volume": 25.04, "a": 4.113, "c": 5.128}, "minus_measured": {"volume": -0.07, "a": 0.009, "c": -0.037}, "volume_above_measured_percent": -0.3}], "hybrid functionals": [{"method": "B3LYP", "program": "our DFT code", "values": {"volume": 26.61, "a": 4.174, "c": 5.291}, "minus_measured": {"volume": 1.5, "a": 0.07, "c": 0.126}, "volume_above_measured_percent": 6.0, "vCPU_hours": 0.48, "longest_run": "Our DFT code, B3LYP relaxation (3 atoms, 288 k-points, 6 steps): 31 s on 16 vCPUs (AMD EPYC)"}, {"method": "HSE06", "program": "our DFT code", "values": {"volume": 25.44, "a": 4.116, "c": 5.202}, "minus_measured": {"volume": 0.33, "a": 0.012, "c": 0.037}, "volume_above_measured_percent": 1.3, "vCPU_hours": 0.75, "longest_run": "Our DFT code, HSE06 relaxation (3 atoms, 288 k-points, 5 steps): 2.1 min on 16 vCPUs (AMD EPYC)"}, {"method": "HSE06", "program": "VASP 6.6.1", "values": {"volume": 25.49, "a": 4.136, "c": 5.161}, "minus_measured": {"volume": 0.38, "a": 0.032, "c": -0.004}, "volume_above_measured_percent": 1.5}, {"method": "HSE06+D3", "program": "our DFT code", "values": {"volume": 24.07, "a": 4.056, "c": 5.068}, "minus_measured": {"volume": -1.04, "a": -0.048, "c": -0.097}, "volume_above_measured_percent": -4.2, "vCPU_hours": 0.33, "longest_run": "Our DFT code, HSE06+D3 relaxation (3 atoms, 288 k-points, 4 steps): 50 s on 16 vCPUs (AMD EPYC)"}, {"method": "HSEsol", "program": "our DFT code", "values": {"volume": 24.61, "a": 4.079, "c": 5.124}, "minus_measured": {"volume": -0.5, "a": -0.025, "c": -0.041}, "volume_above_measured_percent": -2.0, "vCPU_hours": 0.38, "longest_run": "Our DFT code, HSEsol relaxation (3 atoms, 288 k-points, 4 steps): 62 s on 16 vCPUs (Intel Xeon)"}, {"method": "PBE0", "program": "our DFT code", "values": {"volume": 25.34, "a": 4.108, "c": 5.203}, "minus_measured": {"volume": 0.23, "a": 0.004, "c": 0.038}, "volume_above_measured_percent": 0.9, "vCPU_hours": 0.31, "longest_run": "Our DFT code, PBE0 relaxation (3 atoms, 288 k-points, 4 steps): 22 s on 16 vCPUs (AMD EPYC)"}, {"method": "r²SCAN0", "program": "our DFT code", "values": {"volume": 25.1, "a": 4.092, "c": 5.192}, "minus_measured": {"volume": -0.01, "a": -0.012, "c": 0.027}, "volume_above_measured_percent": 0.0, "vCPU_hours": 0.45, "longest_run": "Our DFT code, r²SCAN0 relaxation (3 atoms, 288 k-points, 6 steps): 40 s on 16 vCPUs (AMD EPYC)"}, {"method": "r²SCANh", "program": "our DFT code", "values": {"volume": 25.27, "a": 4.108, "c": 5.188}, "minus_measured": {"volume": 0.16, "a": 0.004, "c": 0.023}, "volume_above_measured_percent": 0.6, "vCPU_hours": 0.44, "longest_run": "Our DFT code, r²SCANh relaxation (3 atoms, 288 k-points, 4 steps): 41 s on 16 vCPUs (Intel Xeon)"}]}}